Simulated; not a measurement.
{"formula": "CrB", "space_group": "Cmcm", "property": "cell", "units": {"volume": "Å³ per atom", "a": "Å", "b": "Å", "c": "Å"}, "notes": ["The measured volume is a single paper's, mostly at room temperature, and other papers' can differ from it by 1 or 2%.", "A calculated cell leaves out zero-point and thermal expansion, unless its method names them.", "The starting structure is a measured one from the Crystallography Open Database, with 4 atoms in the primitive cell.", "Each ground state has the lowest of a few collinear magnetic orders, which needn't be the real crystal's.", "A method without structure_from relaxed the crystal itself. Its time sums all of its runs on this crystal, with any search of magnetic orders. A method with structure_from starts from that ground state, whose runs its time leaves out, and so does one with relaxed_again_from, which then relaxes the crystal by its own method. Runs on elements and free atoms, which many crystals share, are mostly left out too. Machines differ, so like runs' times can differ severalfold. K-points are counted before symmetry."], "measured": [{"quantity": "volume", "value": 8.55, "conditions": "at an unlisted temperature", "source": "Wyckoff, Crystal Structures, volume 1, 1963; COD 9008948"}, {"quantity": "a", "value": 2.969, "conditions": "at an unlisted temperature", "source": "Wyckoff, Crystal Structures, volume 1, 1963; COD 9008948"}, {"quantity": "b", "value": 7.858, "conditions": "at an unlisted temperature", "source": "Wyckoff, Crystal Structures, volume 1, 1963; COD 9008948"}, {"quantity": "c", "value": 2.932, "conditions": "at an unlisted temperature", "source": "Wyckoff, Crystal Structures, volume 1, 1963; COD 9008948"}], "calculated": {"learned potentials": [{"method": "MACE-MPA-0 (a learned potential that was trained on PBE), at its own relaxed structure and not DFT's", "program": "UPET 0.3.1; MACE 0.3.16; ASE 3.30", "calculation": "a look by learned potentials", "values": {"volume": 8.25}, "minus_measured": {"volume": -0.3}, "vCPU_hours": 0.28, "longest_run": "The learned potentials MACE-MPA-0, PET-MAD, PET-OMat and PET-OMATPES, relaxation in each (12 atoms): 28 s on 4 vCPUs (AMD EPYC)", "time_is_shared_with": ["PET-OMATPES", "PET-OMat"]}, {"method": "PET-OMat (a learned potential that was trained on PBE), at its own relaxed structure and not DFT's", "program": "UPET 0.3.1; MACE 0.3.16; ASE 3.30", "calculation": "a look by learned potentials", "values": {"volume": 8.33}, "minus_measured": {"volume": -0.22}, "vCPU_hours": 0.28, "longest_run": "The learned potentials MACE-MPA-0, PET-MAD, PET-OMat and PET-OMATPES, relaxation in each (12 atoms): 28 s on 4 vCPUs (AMD EPYC)", "time_is_shared_with": ["PET-OMATPES", "MACE-MPA-0"]}, {"method": "PET-OMATPES (a learned potential that was trained on r²SCAN), at its own relaxed structure and not DFT's", "program": "UPET 0.3.1; MACE 0.3.16; ASE 3.30", "calculation": "a look by learned potentials", "values": {"volume": 8.21}, "minus_measured": {"volume": -0.34}, "vCPU_hours": 0.28, "longest_run": "The learned potentials MACE-MPA-0, PET-MAD, PET-OMat and PET-OMATPES, relaxation in each (12 atoms): 28 s on 4 vCPUs (AMD EPYC)", "time_is_shared_with": ["PET-OMat", "MACE-MPA-0"]}], "the local density approximation": [{"method": "LDA", "program": "our DFT code", "values": {"volume": 7.94, "a": 2.869, "b": 7.717, "c": 2.871}, "minus_measured": {"volume": -0.61, "a": -0.1, "b": -0.141, "c": -0.061}, "volume_above_measured_percent": -7.1, "magnetic_order": "none", "vCPU_hours": 0.2, "longest_run": "Our DFT code, LDA relaxation (4 atoms, 1,200 k-points, 7 steps): 9 s on 4 vCPUs (AMD EPYC)"}], "GGAs": [{"method": "AM05", "program": "VASP 6.6.1", "values": {"volume": 8.11, "a": 2.888, "b": 7.768, "c": 2.892}, "minus_measured": {"volume": -0.44, "a": -0.081, "b": -0.09, "c": -0.04}, "volume_above_measured_percent": -5.2, "magnetic_order": "none"}, {"method": "BLYP", "program": "our DFT code", "values": {"volume": 8.62, "a": 2.97, "b": 7.915, "c": 2.934}, "minus_measured": {"volume": 0.07, "a": 0.001, "b": 0.057, "c": 0.002}, "volume_above_measured_percent": 0.8, "magnetic_order": "none", "vCPU_hours": 0.44, "longest_run": "Our DFT code, BLYP relaxation (8 atoms, 486 k-points, spin-polarised, 12 steps): 31 s on 16 vCPUs (AMD EPYC)"}, {"method": "PBE", "program": "VASP 6.6.1", "values": {"volume": 8.35, "a": 2.926, "b": 7.838, "c": 2.914}, "minus_measured": {"volume": -0.2, "a": -0.043, "b": -0.02, "c": -0.018}, "volume_above_measured_percent": -2.3, "magnetic_order": "none"}, {"method": "PBE", "program": "our DFT code", "values": {"volume": 8.35, "a": 2.925, "b": 7.836, "c": 2.914}, "minus_measured": {"volume": -0.2, "a": -0.044, "b": -0.022, "c": -0.018}, "volume_above_measured_percent": -2.4, "magnetic_order": "none", "vCPU_hours": 0.23, "longest_run": "Our DFT code, PBE single point (8 atoms, 486 k-points, spin-polarised, light settings): 10 s on 4 vCPUs (AMD EPYC)"}, {"method": "PBEsol", "program": "our DFT code", "values": {"volume": 8.13, "a": 2.893, "b": 7.773, "c": 2.894}, "minus_measured": {"volume": -0.42, "a": -0.076, "b": -0.085, "c": -0.038}, "volume_above_measured_percent": -4.9, "magnetic_order": "none", "vCPU_hours": 0.23, "longest_run": "Our DFT code, PBEsol relaxation (4 atoms, 6,912 k-points, 7 steps): 13 s on 16 vCPUs (AMD EPYC)"}, {"method": "PBEsol", "program": "VASP 6.6.1", "values": {"volume": 8.14, "a": 2.895, "b": 7.775, "c": 2.894}, "minus_measured": {"volume": -0.41, "a": -0.074, "b": -0.083, "c": -0.038}, "volume_above_measured_percent": -4.8, "magnetic_order": "none"}, {"method": "revPBE", "program": "our DFT code", "values": {"volume": 8.46, "a": 2.939, "b": 7.868, "c": 2.926}, "minus_measured": {"volume": -0.09, "a": -0.03, "b": 0.01, "c": -0.006}, "volume_above_measured_percent": -1.1, "magnetic_order": "none", "vCPU_hours": 0.34, "longest_run": "Our DFT code, revPBE single point with band energies (4 atoms, 1,350 k-points, bands at 876 k-points): 15 s on 4 vCPUs (AMD EPYC)"}, {"method": "RPBE", "program": "our DFT code", "values": {"volume": 8.5, "a": 2.944, "b": 7.88, "c": 2.931}, "minus_measured": {"volume": -0.05, "a": -0.025, "b": 0.022, "c": -0.001}, "volume_above_measured_percent": -0.6, "magnetic_order": "none", "vCPU_hours": 0.39, "longest_run": "Our DFT code, RPBE relaxation (8 atoms, 486 k-points, spin-polarised, 10 steps): 20 s on 16 vCPUs (Intel Xeon)"}], "GGAs with dispersion forces": [{"method": "BEEF-vdW", "program": "VASP 6.6.1", "values": {"volume": 8.38, "a": 2.928, "b": 7.849, "c": 2.916}, "minus_measured": {"volume": -0.17, "a": -0.041, "b": -0.009, "c": -0.016}, "volume_above_measured_percent": -2.0, "magnetic_order": "none"}, {"method": "optB86b-vdW", "program": "VASP 6.6.1", "values": {"volume": 8.28, "a": 2.915, "b": 7.815, "c": 2.906}, "minus_measured": {"volume": -0.27, "a": -0.054, "b": -0.043, "c": -0.026}, "volume_above_measured_percent": -3.2, "magnetic_order": "none"}, {"method": "optB88-vdW", "program": "VASP 6.6.1", "values": {"volume": 8.37, "a": 2.931, "b": 7.842, "c": 2.912}, "minus_measured": {"volume": -0.18, "a": -0.038, "b": -0.016, "c": -0.02}, "volume_above_measured_percent": -2.2, "magnetic_order": "none"}, {"method": "PBE+D3", "program": "our DFT code", "values": {"volume": 8.13, "a": 2.896, "b": 7.774, "c": 2.89}, "minus_measured": {"volume": -0.42, "a": -0.073, "b": -0.084, "c": -0.042}, "volume_above_measured_percent": -4.9, "magnetic_order": "none", "vCPU_hours": 0.23, "longest_run": "Our DFT code, PBE+D3 relaxation (4 atoms, 1,200 k-points, 8 steps): 10 s on 4 vCPUs (AMD EPYC)"}, {"method": "rev-vdW-DF2", "program": "VASP 6.6.1", "values": {"volume": 8.27, "a": 2.915, "b": 7.815, "c": 2.905}, "minus_measured": {"volume": -0.28, "a": -0.054, "b": -0.043, "c": -0.027}, "volume_above_measured_percent": -3.3, "magnetic_order": "none"}, {"method": "revPBE+D3", "program": "our DFT code", "values": {"volume": 8.03, "a": 2.882, "b": 7.746, "c": 2.879}, "minus_measured": {"volume": -0.52, "a": -0.087, "b": -0.112, "c": -0.053}, "volume_above_measured_percent": -6.0, "magnetic_order": "none", "vCPU_hours": 0.22, "longest_run": "Our DFT code, revPBE+D3 single point (8 atoms, 486 k-points, spin-polarised, light settings): 9 s on 4 vCPUs (AMD EPYC)"}, {"method": "rVV10", "program": "VASP 6.6.1", "values": {"volume": 8.42, "a": 2.935, "b": 7.861, "c": 2.92}, "minus_measured": {"volume": -0.13, "a": -0.034, "b": 0.003, "c": -0.012}, "volume_above_measured_percent": -1.5, "magnetic_order": "none"}, {"method": "vdW-DF-cx", "program": "VASP 6.6.1", "values": {"volume": 8.22, "a": 2.905, "b": 7.799, "c": 2.903}, "minus_measured": {"volume": -0.33, "a": -0.064, "b": -0.059, "c": -0.029}, "volume_above_measured_percent": -3.9, "magnetic_order": "none"}, {"method": "vdW-DF2", "program": "VASP 6.6.1", "values": {"volume": 8.69, "a": 2.978, "b": 7.945, "c": 2.94}, "minus_measured": {"volume": 0.14, "a": 0.009, "b": 0.087, "c": 0.008}, "volume_above_measured_percent": 1.7, "magnetic_order": "none"}, {"method": "vdW-DF3-opt2", "program": "VASP 6.6.1", "values": {"volume": 8.25, "a": 2.911, "b": 7.808, "c": 2.902}, "minus_measured": {"volume": -0.3, "a": -0.058, "b": -0.05, "c": -0.03}, "volume_above_measured_percent": -3.6, "magnetic_order": "none"}], "meta-GGAs": [{"method": "LAK", "program": "VASP 6.6.1", "values": {"volume": 8.62, "a": 2.962, "b": 7.899, "c": 2.946}, "minus_measured": {"volume": 0.07, "a": -0.007, "b": 0.041, "c": 0.014}, "volume_above_measured_percent": 0.7, "magnetic_order": "antiferromagnetic"}, {"method": "MS2", "program": "VASP 6.6.1", "notes": ["In our tests on magnetic metals, MS2's runs in VASP on one structure settled in states up to 0.17 eV per atom apart."], "values": {"volume": 8.23, "a": 2.906, "b": 7.804, "c": 2.903}, "minus_measured": {"volume": -0.32, "a": -0.063, "b": -0.054, "c": -0.029}, "volume_above_measured_percent": -3.8, "magnetic_order": "antiferromagnetic, undecided"}, {"method": "revTPSS", "program": "VASP 6.6.1", "values": {"volume": 8.17, "a": 2.898, "b": 7.785, "c": 2.897}, "minus_measured": {"volume": -0.38, "a": -0.071, "b": -0.073, "c": -0.035}, "volume_above_measured_percent": -4.5, "magnetic_order": "none"}, {"method": "r²SCAN", "program": "our DFT code", "values": {"volume": 8.27, "a": 2.905, "b": 7.815, "c": 2.912}, "minus_measured": {"volume": -0.28, "a": -0.064, "b": -0.043, "c": -0.02}, "volume_above_measured_percent": -3.3, "magnetic_order": "antiferromagnetic", "vCPU_hours": 1.1, "longest_run": "Our DFT code, r²SCAN relaxation (8 atoms, 486 k-points, spin-polarised, 9 steps): 35 s on 16 vCPUs (AMD EPYC)"}, {"method": "r²SCAN", "program": "VASP 6.6.1", "values": {"volume": 8.27, "a": 2.907, "b": 7.816, "c": 2.913}, "minus_measured": {"volume": -0.28, "a": -0.062, "b": -0.042, "c": -0.019}, "volume_above_measured_percent": -3.2, "magnetic_order": "antiferromagnetic"}, {"method": "r²SCAN", "program": "ABINIT 10.8.3", "values": {"volume": 8.26, "a": 2.904, "b": 7.816, "c": 2.912}, "minus_measured": {"volume": -0.29, "a": -0.065, "b": -0.042, "c": -0.02}, "volume_above_measured_percent": -3.4, "magnetic_order": "antiferromagnetic"}, {"method": "r²SCAN+D3", "program": "our DFT code", "values": {"volume": 8.16, "a": 2.892, "b": 7.783, "c": 2.9}, "minus_measured": {"volume": -0.39, "a": -0.077, "b": -0.075, "c": -0.032}, "volume_above_measured_percent": -4.6, "magnetic_order": "antiferromagnetic", "vCPU_hours": 1.0, "longest_run": "Our DFT code, r²SCAN+D3 single point with band energies (8 atoms, 3,456 k-points, bands at 924 k-points, spin-polarised): 54 s on 16 vCPUs (AMD EPYC)"}, {"method": "r²SCAN+D4", "program": "our DFT code", "values": {"volume": 8.18, "a": 2.895, "b": 7.786, "c": 2.903}, "minus_measured": {"volume": -0.37, "a": -0.074, "b": -0.072, "c": -0.029}, "volume_above_measured_percent": -4.3, "magnetic_order": "antiferromagnetic", "vCPU_hours": 0.91, "longest_run": "Our DFT code, r²SCAN+D4 single point with band energies (8 atoms, 3,456 k-points, bands at 924 k-points, spin-polarised): 24 s on 16 vCPUs (AMD EPYC)"}, {"method": "r²SCAN+rVV10", "program": "our DFT code", "values": {"volume": 8.22, "a": 2.9, "b": 7.801, "c": 2.908}, "minus_measured": {"volume": -0.33, "a": -0.069, "b": -0.057, "c": -0.024}, "volume_above_measured_percent": -3.8, "magnetic_order": "antiferromagnetic", "vCPU_hours": 0.96, "longest_run": "Our DFT code, r²SCAN+rVV10 relaxation (8 atoms, 1,400 k-points, spin-polarised, 5 steps): 25 s on 16 vCPUs (AMD EPYC)"}, {"method": "r²SCAN-L", "program": "VASP 6.6.1", "values": {"volume": 8.29, "a": 2.919, "b": 7.814, "c": 2.908}, "minus_measured": {"volume": -0.26, "a": -0.05, "b": -0.044, "c": -0.024}, "volume_above_measured_percent": -3.0, "magnetic_order": "none"}, {"method": "SCAN", "program": "VASP 6.6.1", "values": {"volume": 8.23, "a": 2.902, "b": 7.807, "c": 2.907}, "minus_measured": {"volume": -0.32, "a": -0.067, "b": -0.051, "c": -0.025}, "volume_above_measured_percent": -3.7, "magnetic_order": "antiferromagnetic"}], "hybrid functionals": [{"method": "B3LYP", "program": "our DFT code", "values": {"volume": 8.53, "a": 2.931, "b": 7.909, "c": 2.943}, "minus_measured": {"volume": -0.02, "a": -0.038, "b": 0.051, "c": 0.011}, "volume_above_measured_percent": -0.3, "magnetic_order": "antiferromagnetic", "vCPU_hours": 21, "longest_run": "Our DFT code, B3LYP single point (8 atoms, 384 k-points, spin-polarised): 32 min on 16 vCPUs (Intel Xeon)"}, {"method": "HSE06", "program": "our DFT code", "values": {"volume": 8.36, "a": 2.901, "b": 7.86, "c": 2.933}, "minus_measured": {"volume": -0.19, "a": -0.068, "b": 0.002, "c": 0.001}, "volume_above_measured_percent": -2.2, "magnetic_order": "antiferromagnetic", "vCPU_hours": 15, "longest_run": "Our DFT code, HSE06 relaxation (8 atoms, 384 k-points, spin-polarised, 5 steps): 18 min on 16 vCPUs (AMD EPYC)"}, {"method": "HSE06+D3", "program": "our DFT code", "values": {"volume": 8.07, "a": 2.864, "b": 7.771, "c": 2.9}, "minus_measured": {"volume": -0.48, "a": -0.105, "b": -0.087, "c": -0.032}, "volume_above_measured_percent": -5.7, "magnetic_order": "antiferromagnetic", "vCPU_hours": 17, "longest_run": "Our DFT code, HSE06+D3 relaxation (8 atoms, 384 k-points, spin-polarised, 5 steps): 26 min on 16 vCPUs (AMD EPYC)"}, {"method": "HSEsol", "program": "our DFT code", "values": {"volume": 8.15, "a": 2.871, "b": 7.797, "c": 2.911}, "minus_measured": {"volume": -0.4, "a": -0.098, "b": -0.061, "c": -0.021}, "volume_above_measured_percent": -4.7, "magnetic_order": "antiferromagnetic", "vCPU_hours": 16, "longest_run": "Our DFT code, HSEsol single point (8 atoms, 384 k-points, spin-polarised): 20 min on 16 vCPUs (AMD EPYC)"}, {"method": "PBE0", "program": "our DFT code", "values": {"volume": 8.34, "a": 2.896, "b": 7.855, "c": 2.932}, "minus_measured": {"volume": -0.21, "a": -0.073, "b": -0.003, "c": 0.0}, "volume_above_measured_percent": -2.5, "magnetic_order": "ferrimagnetic", "vCPU_hours": 25, "longest_run": "Our DFT code, PBE0 relaxation (8 atoms, 384 k-points, spin-polarised, 8 steps): 37 min on 16 vCPUs (AMD EPYC)", "notes_on_the_results": {"notes": ["Its ground state is ferrimagnetic by opposed spins, unequal in size or number, on sites that are all alike in the starting structure."]}}, {"method": "r²SCAN0", "program": "our DFT code", "values": {"volume": 9.81, "a": 3.337, "b": 7.972, "c": 2.951}, "minus_measured": {"volume": 1.26, "a": 0.368, "b": 0.114, "c": 0.019}, "volume_above_measured_percent": 14.8, "magnetic_order": "antiferromagnetic", "vCPU_hours": 22, "longest_run": "Our DFT code, r²SCAN0 relaxation (8 atoms, 384 k-points, spin-polarised, 11 steps): 30 min on 16 vCPUs (AMD EPYC)"}, {"method": "r²SCANh", "program": "our DFT code", "values": {"volume": 8.3, "a": 2.897, "b": 7.839, "c": 2.925}, "minus_measured": {"volume": -0.25, "a": -0.072, "b": -0.019, "c": -0.007}, "volume_above_measured_percent": -2.9, "magnetic_order": "antiferromagnetic", "vCPU_hours": 12, "longest_run": "Our DFT code, r²SCANh relaxation (8 atoms, 384 k-points, spin-polarised, 5 steps): 16 min on 16 vCPUs (AMD EPYC)"}]}, "without_a_value": [{"methods": ["PBE+U in our DFT code"], "why": "Our set-up doesn't run it: PBE+U's Hubbard U and elements' energies were fitted to oxides, and don't hold in an alloy."}, {"methods": ["OFR2 in VASP"], "why": "Our set-up doesn't run it."}]}